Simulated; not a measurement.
{"formula": "Ba(IO3)2·H2O", "space_group": "C2/c", "property": "cell", "units": {"volume": "Å³ per atom", "a": "Å", "b": "Å", "c": "Å", "β": "degrees"}, "notes": ["The measured volume is a single paper's, mostly at room temperature, and other papers' can differ from it by 1 or 2%.", "A calculated cell leaves out zero-point and thermal expansion, unless its method names them.", "The starting structure is a measured one from the Crystallography Open Database, with 24 atoms in the primitive cell.", "The measured cell has been carried to the calculated one's setting, which needn't be its paper's.", "A method without structure_from relaxed the crystal itself. Its time sums all of its runs on this crystal, with any search of magnetic orders. A method with structure_from starts from that ground state, whose runs its time leaves out, and so does one with relaxed_again_from, which then relaxes the crystal by its own method. Runs on elements and free atoms, which many crystals share, are mostly left out too. Machines differ, so like runs' times can differ severalfold. K-points are counted before symmetry."], "measured": [{"quantity": "volume", "value": 14.91, "conditions": "at an unlisted temperature", "source": "Kellersohn et al., Acta Crystallographica B, 1992; COD 2100756"}, {"quantity": "a", "value": 13.169, "conditions": "at an unlisted temperature", "source": "Kellersohn et al., Acta Crystallographica B, 1992; COD 2100756"}, {"quantity": "b", "value": 7.987, "conditions": "at an unlisted temperature", "source": "Kellersohn et al., Acta Crystallographica B, 1992; COD 2100756"}, {"quantity": "c", "value": 9.048, "conditions": "at an unlisted temperature", "source": "Kellersohn et al., Acta Crystallographica B, 1992; COD 2100756"}, {"quantity": "β", "value": 131.23, "conditions": "at an unlisted temperature", "source": "Kellersohn et al., Acta Crystallographica B, 1992; COD 2100756"}], "calculated": {"the local density approximation": [{"method": "LDA", "program": "our DFT code", "values": {"volume": 13.57, "a": 12.806, "b": 7.702, "c": 8.767, "β": 131.11}, "minus_measured": {"volume": -1.34, "a": -0.363, "b": -0.285, "c": -0.281, "β": -0.12}, "volume_above_measured_percent": -9.0, "vCPU_hours": 0.12, "longest_run": "Our DFT code, LDA single point (24 atoms, 3×3×3 k-mesh, spin-polarised): 8 s on 4 vCPUs (AMD EPYC)"}], "GGAs": [{"method": "AM05", "program": "VASP 6.6.1", "values": {"volume": 15.2, "a": 13.402, "b": 8.116, "c": 8.995, "β": 131.79}, "minus_measured": {"volume": 0.29, "a": 0.233, "b": 0.129, "c": -0.053, "β": 0.56}, "volume_above_measured_percent": 1.9}, {"method": "BLYP", "program": "our DFT code", "values": {"volume": 16.98, "a": 14.092, "b": 8.432, "c": 9.199, "β": 131.78}, "minus_measured": {"volume": 2.07, "a": 0.923, "b": 0.445, "c": 0.151, "β": 0.55}, "volume_above_measured_percent": 13.9, "vCPU_hours": 0.14, "longest_run": "Our DFT code, BLYP single point (24 atoms, 96 k-points): 12 s on 4 vCPUs (AMD EPYC)"}, {"method": "PBE", "program": "our DFT code", "values": {"volume": 15.91, "a": 13.623, "b": 8.248, "c": 9.115, "β": 131.78}, "minus_measured": {"volume": 1.0, "a": 0.454, "b": 0.261, "c": 0.067, "β": 0.55}, "volume_above_measured_percent": 6.7, "vCPU_hours": 0.13, "longest_run": "Our DFT code, PBE single point (24 atoms, 96 k-points): 12 s on 4 vCPUs (AMD EPYC)"}, {"method": "PBEsol", "program": "our DFT code", "values": {"volume": 14.56, "a": 13.14, "b": 7.952, "c": 8.928, "β": 131.48}, "minus_measured": {"volume": -0.35, "a": -0.029, "b": -0.035, "c": -0.12, "β": 0.25}, "volume_above_measured_percent": -2.4, "vCPU_hours": 0.15, "longest_run": "Our DFT code, PBEsol single point (24 atoms, 3×3×3 k-mesh, spin-polarised): 10 s on 4 vCPUs (AMD EPYC)"}, {"method": "revPBE", "program": "our DFT code", "values": {"volume": 17.6, "a": 14.582, "b": 8.474, "c": 9.346, "β": 132.99}, "minus_measured": {"volume": 2.69, "a": 1.413, "b": 0.487, "c": 0.298, "β": 1.76}, "volume_above_measured_percent": 18.0, "vCPU_hours": 0.16, "longest_run": "Our DFT code, revPBE single point with band energies (24 atoms, 24 k-points, bands at 74 k-points): 12 s on 16 vCPUs (AMD EPYC)"}, {"method": "RPBE", "program": "our DFT code", "values": {"volume": 18.34, "a": 15.061, "b": 8.542, "c": 9.42, "β": 133.41}, "minus_measured": {"volume": 3.43, "a": 1.892, "b": 0.555, "c": 0.372, "β": 2.18}, "volume_above_measured_percent": 23.0, "vCPU_hours": 0.17, "longest_run": "Our DFT code, RPBE relaxation (24 atoms, 3×3×3 k-mesh, 12 steps): 12 s on 16 vCPUs (AMD EPYC)"}], "GGAs with dispersion forces": [{"method": "BEEF-vdW", "program": "VASP 6.6.1", "values": {"volume": 16.45, "a": 13.803, "b": 8.314, "c": 9.277, "β": 132.13}, "minus_measured": {"volume": 1.54, "a": 0.634, "b": 0.327, "c": 0.229, "β": 0.9}, "volume_above_measured_percent": 10.3}, {"method": "optB86b-vdW", "program": "VASP 6.6.1", "values": {"volume": 14.69, "a": 13.161, "b": 7.913, "c": 9.06, "β": 131.66}, "minus_measured": {"volume": -0.22, "a": -0.008, "b": -0.074, "c": 0.012, "β": 0.43}, "volume_above_measured_percent": -1.5}, {"method": "optB88-vdW", "program": "VASP 6.6.1", "values": {"volume": 14.86, "a": 13.206, "b": 7.955, "c": 9.063, "β": 131.5}, "minus_measured": {"volume": -0.05, "a": 0.037, "b": -0.032, "c": 0.015, "β": 0.27}, "volume_above_measured_percent": -0.4}, {"method": "PBE+D3", "program": "our DFT code", "values": {"volume": 15.04, "a": 13.282, "b": 8.031, "c": 9.002, "β": 131.25}, "minus_measured": {"volume": 0.13, "a": 0.113, "b": 0.044, "c": -0.046, "β": 0.02}, "volume_above_measured_percent": 0.9, "vCPU_hours": 0.11, "longest_run": "Our DFT code, PBE+D3 single point (24 atoms, 108 k-points): 12 s on 4 vCPUs (AMD EPYC)"}, {"method": "rev-vdW-DF2", "program": "VASP 6.6.1", "values": {"volume": 14.78, "a": 13.188, "b": 7.947, "c": 9.05, "β": 131.57}, "minus_measured": {"volume": -0.13, "a": 0.019, "b": -0.04, "c": 0.002, "β": 0.34}, "volume_above_measured_percent": -0.9}, {"method": "revPBE+D3", "program": "our DFT code", "values": {"volume": 15.22, "a": 13.371, "b": 8.021, "c": 9.062, "β": 131.25}, "minus_measured": {"volume": 0.31, "a": 0.202, "b": 0.034, "c": 0.014, "β": 0.02}, "volume_above_measured_percent": 2.1, "vCPU_hours": 0.12, "longest_run": "Our DFT code, revPBE+D3 single point (24 atoms, 108 k-points): 13 s on 4 vCPUs (AMD EPYC)"}, {"method": "rVV10", "program": "VASP 6.6.1", "values": {"volume": 15.02, "a": 13.238, "b": 7.991, "c": 9.045, "β": 131.11}, "minus_measured": {"volume": 0.11, "a": 0.069, "b": 0.004, "c": -0.003, "β": -0.12}, "volume_above_measured_percent": 0.7}, {"method": "vdW-DF-cx", "program": "VASP 6.6.1", "values": {"volume": 14.55, "a": 13.13, "b": 7.879, "c": 9.058, "β": 131.83}, "minus_measured": {"volume": -0.36, "a": -0.039, "b": -0.108, "c": 0.01, "β": 0.6}, "volume_above_measured_percent": -2.4}, {"method": "vdW-DF2", "program": "VASP 6.6.1", "values": {"volume": 16.15, "a": 13.575, "b": 8.234, "c": 9.213, "β": 131.18}, "minus_measured": {"volume": 1.24, "a": 0.406, "b": 0.247, "c": 0.165, "β": -0.05}, "volume_above_measured_percent": 8.3}, {"method": "vdW-DF3-opt2", "program": "VASP 6.6.1", "values": {"volume": 14.58, "a": 13.123, "b": 7.897, "c": 9.026, "β": 131.55}, "minus_measured": {"volume": -0.33, "a": -0.046, "b": -0.09, "c": -0.022, "β": 0.32}, "volume_above_measured_percent": -2.2}], "meta-GGAs": [{"method": "LAK", "program": "VASP 6.6.1", "values": {"volume": 15.22, "a": 13.243, "b": 8.081, "c": 9.003, "β": 130.68}, "minus_measured": {"volume": 0.31, "a": 0.074, "b": 0.094, "c": -0.045, "β": -0.55}, "volume_above_measured_percent": 2.1}, {"method": "MS2", "program": "VASP 6.6.1", "values": {"volume": 15.03, "a": 13.202, "b": 8.079, "c": 9.053, "β": 131.66}, "minus_measured": {"volume": 0.12, "a": 0.033, "b": 0.092, "c": 0.005, "β": 0.43}, "volume_above_measured_percent": 0.8}, {"method": "revTPSS", "program": "VASP 6.6.1", "values": {"volume": 15.11, "a": 13.259, "b": 8.059, "c": 9.113, "β": 131.85}, "minus_measured": {"volume": 0.2, "a": 0.09, "b": 0.072, "c": 0.065, "β": 0.62}, "volume_above_measured_percent": 1.4}, {"method": "r²SCAN", "program": "our DFT code", "values": {"volume": 14.99, "a": 13.22, "b": 8.024, "c": 9.031, "β": 131.3}, "minus_measured": {"volume": 0.08, "a": 0.051, "b": 0.037, "c": -0.017, "β": 0.07}, "volume_above_measured_percent": 0.5, "vCPU_hours": 0.27, "longest_run": "Our DFT code, r²SCAN single point (24 atoms, 3×3×3 k-mesh, spin-polarised): 21 s on 4 vCPUs (AMD EPYC)"}, {"method": "r²SCAN", "program": "VASP 6.6.1", "values": {"volume": 14.96, "a": 13.214, "b": 8.021, "c": 9.024, "β": 131.36}, "minus_measured": {"volume": 0.05, "a": 0.045, "b": 0.034, "c": -0.024, "β": 0.13}, "volume_above_measured_percent": 0.3}, {"method": "r²SCAN+D3", "program": "our DFT code", "values": {"volume": 14.67, "a": 13.119, "b": 7.937, "c": 8.992, "β": 131.25}, "minus_measured": {"volume": -0.24, "a": -0.05, "b": -0.05, "c": -0.056, "β": 0.02}, "volume_above_measured_percent": -1.6, "vCPU_hours": 0.12, "longest_run": "Our DFT code, r²SCAN+D3 single point (24 atoms, 3×3×3 k-mesh, spin-polarised): 12 s on 4 vCPUs (AMD EPYC)"}, {"method": "r²SCAN+D4", "program": "our DFT code", "values": {"volume": 14.71, "a": 13.136, "b": 7.947, "c": 9.001, "β": 131.29}, "minus_measured": {"volume": -0.2, "a": -0.033, "b": -0.04, "c": -0.047, "β": 0.06}, "volume_above_measured_percent": -1.4, "vCPU_hours": 0.13, "longest_run": "Our DFT code, r²SCAN+D4 single point (24 atoms, 3×3×3 k-mesh, spin-polarised): 12 s on 4 vCPUs (AMD EPYC)"}, {"method": "r²SCAN+rVV10", "program": "our DFT code", "values": {"volume": 14.5, "a": 13.07, "b": 7.885, "c": 8.992, "β": 131.3}, "minus_measured": {"volume": -0.41, "a": -0.099, "b": -0.102, "c": -0.056, "β": 0.07}, "volume_above_measured_percent": -2.7, "vCPU_hours": 0.2, "longest_run": "Our DFT code, r²SCAN+rVV10 single point with band energies (24 atoms, 3×3×3 k-mesh, bands at 70 k-points): 10 s on 16 vCPUs (AMD EPYC)"}, {"method": "SCAN", "program": "VASP 6.6.1", "values": {"volume": 14.77, "a": 13.138, "b": 7.976, "c": 9.016, "β": 131.36}, "minus_measured": {"volume": -0.14, "a": -0.031, "b": -0.011, "c": -0.032, "β": 0.13}, "volume_above_measured_percent": -0.9}], "hybrid functionals": [{"method": "B3LYP", "program": "our DFT code", "values": {"volume": 16.15, "a": 13.707, "b": 8.312, "c": 9.051, "β": 131.26}, "minus_measured": {"volume": 1.24, "a": 0.538, "b": 0.325, "c": 0.003, "β": 0.03}, "volume_above_measured_percent": 8.3, "vCPU_hours": 0.45, "longest_run": "Our DFT code, B3LYP relaxation (24 atoms, 2×2×2 k-mesh, 8 steps): 34 s on 16 vCPUs (AMD EPYC)"}, {"method": "HSE06", "program": "our DFT code", "values": {"volume": 15.4, "a": 13.406, "b": 8.176, "c": 8.989, "β": 131.41}, "minus_measured": {"volume": 0.49, "a": 0.237, "b": 0.189, "c": -0.059, "β": 0.18}, "volume_above_measured_percent": 3.3, "vCPU_hours": 0.55, "longest_run": "Our DFT code, HSE06 relaxation (24 atoms, 2×2×2 k-mesh, 8 steps): 32 s on 16 vCPUs (AMD EPYC)"}, {"method": "HSE06+D3", "program": "our DFT code", "values": {"volume": 14.5, "a": 13.078, "b": 7.945, "c": 8.863, "β": 130.9}, "minus_measured": {"volume": -0.41, "a": -0.091, "b": -0.042, "c": -0.185, "β": -0.33}, "volume_above_measured_percent": -2.8, "vCPU_hours": 0.37, "longest_run": "Our DFT code, HSE06+D3 relaxation (24 atoms, 2×2×2 k-mesh, 7 steps): 20 s on 16 vCPUs (AMD EPYC)"}, {"method": "HSEsol", "program": "our DFT code", "values": {"volume": 14.45, "a": 13.078, "b": 7.961, "c": 8.846, "β": 131.15}, "minus_measured": {"volume": -0.46, "a": -0.091, "b": -0.026, "c": -0.202, "β": -0.08}, "volume_above_measured_percent": -3.1, "vCPU_hours": 2.0, "longest_run": "Our DFT code, HSEsol relaxation (24 atoms, 2×2×2 k-mesh, 13 steps): 5.1 min on 16 vCPUs (AMD EPYC)"}, {"method": "PBE0", "program": "our DFT code", "values": {"volume": 15.35, "a": 13.397, "b": 8.153, "c": 9.002, "β": 131.47}, "minus_measured": {"volume": 0.44, "a": 0.228, "b": 0.166, "c": -0.046, "β": 0.24}, "volume_above_measured_percent": 2.9, "vCPU_hours": 0.47, "longest_run": "Our DFT code, PBE0 relaxation (24 atoms, 2×2×2 k-mesh, 8 steps): 26 s on 16 vCPUs (AMD EPYC)"}, {"method": "r²SCAN0", "program": "our DFT code", "values": {"volume": 14.8, "a": 13.15, "b": 8.018, "c": 8.958, "β": 131.24}, "minus_measured": {"volume": -0.11, "a": -0.019, "b": 0.031, "c": -0.09, "β": 0.01}, "volume_above_measured_percent": -0.8, "vCPU_hours": 0.41, "longest_run": "Our DFT code, r²SCAN0 relaxation (24 atoms, 2×2×2 k-mesh, 7 steps): 25 s on 16 vCPUs (AMD EPYC)"}, {"method": "r²SCANh", "program": "our DFT code", "values": {"volume": 14.91, "a": 13.195, "b": 8.018, "c": 9.002, "β": 131.27}, "minus_measured": {"volume": 0.0, "a": 0.026, "b": 0.031, "c": -0.046, "β": 0.04}, "volume_above_measured_percent": 0.0, "vCPU_hours": 0.53, "longest_run": "Our DFT code, r²SCANh single point with band energies (24 atoms, 16 k-points, bands at 2 k-points): 38 s on 16 vCPUs (Intel Xeon)"}], "quantum Monte Carlo and coupled clusters": [{"method": "AFQMC", "program": "Our DFT code; VASP 6.6.1", "structure_from": "r²SCAN", "calculation": "AFQMC on the volume", "qualified_as": {"volume": "in a supercell of 24 atoms, carried to the infinite crystal by the RPA"}, "uncertainty_of_the_calculation": {"volume": 0.21}, "notes": ["Our DFT code calculated the energy by auxiliary-field quantum Monte Carlo (AFQMC) at 13.57, 14.99 and 16.57 Å³ per atom, in a supercell of 24 atoms at one k-point, with a basis made from PBEsol's orbitals. VASP carried it to the infinite crystal by the random-phase approximation (RPA) on Hartree–Fock orbitals. The cell's shape changes as it does under a slight pressure in r²SCAN. At each volume, r²SCAN relaxed the atoms."], "values": {"volume": 14.78}, "minus_measured": {"volume": -0.13}}]}, "without_a_value": [{"methods": ["OFR2 in VASP"], "why": "Our set-up doesn't run it."}]}